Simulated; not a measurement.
{"formula": "Ni3S2", "space_group": "R32", "property": "formation and cohesive energy", "units": {"formation energy": "eV per atom", "cohesive energy": "eV per atom"}, "notes": ["A measured enthalpy of formation is usually for about 298 K, and from the elements in their standard states. It includes zero-point motion and the heat that the compound and its elements take up from 0 K, which a calculated formation energy leaves out.", "The measured volume is a single paper's, mostly at room temperature, and other papers' can differ from it by 1 or 2%.", "The starting structure is a measured one from the Crystallography Open Database, with 5 atoms in the primitive cell.", "Each ground state has the lowest of a few collinear magnetic orders, which needn't be the real crystal's.", "A method without structure_from relaxed the crystal itself. Its time sums all of its runs on this crystal, with any search of magnetic orders. A method with structure_from starts from that ground state, whose runs its time leaves out, and so does one with relaxed_again_from, which then relaxes the crystal by its own method. Runs on elements and free atoms, which many crystals share, are mostly left out too. Machines differ, so like runs' times can differ severalfold. K-points are counted before symmetry."], "notes_on_several_methods": [{"methods": ["B3LYP", "HSE06", "HSE06+D3", "HSEsol", "PBE0", "r²SCAN0", "r²SCANh"], "note": "Elemental Ni's magnetic order and energy are in doubt, since its d orbitals have several states. In our tests in HSE06, a ferromagnet of lower symmetry lay 0.05 eV per atom below the cubic one that was compared."}], "measured": [{"quantity": "enthalpy of formation", "value": -0.448, "conditions": "give or take 0.017, at 298 K, by oxide-melt solution calorimetry, taken here to be of the form with space group R32", "source": "Majzlan et al., American Mineralogist, 2022"}, {"quantity": "cohesive energy", "value": 4.27, "conditions": "as an enthalpy, which we made from the first enthalpy of formation above and the elements' measured enthalpies of atomisation at 298 K", "source": "for the elements, McBride et al., NASA Glenn Coefficients for Calculating Thermodynamic Properties of Individual Species, 2002; Cox et al., CODATA Key Values for Thermodynamics, 1989", "remark": "Vibrations, and the free atoms' spin–orbit coupling, usually put such a value below the cohesive energy that is calculated without them, most of all with light or with heavy elements."}], "calculated": {"learned potentials": [{"method": "MACE-MPA-0 (a learned potential that was trained on PBE), at its own relaxed structure and not DFT's", "program": "UPET 0.3.1; MACE 0.3.16; ASE 3.30", "values": {"formation energy": -0.351}, "minus_measured": {"formation energy": 0.097}, "vCPU_hours": 0.51, "longest_run": "The learned potentials MACE-MPA-0, PET-MAD, PET-OMat and PET-OMATPES, relaxation in each (32 atoms): 1.9 min on 4 vCPUs (AMD EPYC)", "time_is_shared_with": ["PET-OMATPES", "PET-OMat"]}, {"method": "PET-OMat (a learned potential that was trained on PBE), at its own relaxed structure and not DFT's", "program": "UPET 0.3.1; MACE 0.3.16; ASE 3.30", "values": {"formation energy": -0.348}, "minus_measured": {"formation energy": 0.1}, "vCPU_hours": 0.51, "longest_run": "The learned potentials MACE-MPA-0, PET-MAD, PET-OMat and PET-OMATPES, relaxation in each (32 atoms): 1.9 min on 4 vCPUs (AMD EPYC)", "time_is_shared_with": ["PET-OMATPES", "MACE-MPA-0"]}, {"method": "PET-OMATPES (a learned potential that was trained on r²SCAN), at its own relaxed structure and not DFT's", "program": "UPET 0.3.1; MACE 0.3.16; ASE 3.30", "values": {"formation energy": -0.417}, "minus_measured": {"formation energy": 0.031}, "vCPU_hours": 0.51, "longest_run": "The learned potentials MACE-MPA-0, PET-MAD, PET-OMat and PET-OMATPES, relaxation in each (32 atoms): 1.9 min on 4 vCPUs (AMD EPYC)", "time_is_shared_with": ["PET-OMat", "MACE-MPA-0"]}], "the local density approximation": [{"method": "LDA", "program": "our DFT code", "notes": ["Its PAW files were made for PBE, and in tests two programs' LDA formation energies typically differed by 0.01 eV per atom, and by 0.02 in oxides."], "values": {"formation energy": -0.52}, "minus_measured": {"formation energy": -0.072}, "volume_above_measured_percent": -8.4, "magnetic_order": "none", "vCPU_hours": 0.15, "longest_run": "Our DFT code, LDA relaxation (5 atoms, 686 k-points, 5 steps): 32 s on 4 vCPUs (Intel Xeon)"}], "GGAs": [{"method": "BLYP", "program": "our DFT code", "values": {"formation energy": -0.318}, "minus_measured": {"formation energy": 0.13}, "volume_above_measured_percent": 6.2, "magnetic_order": "none", "vCPU_hours": 0.16, "longest_run": "Our DFT code, BLYP relaxation (5 atoms, 9×9×9 k-mesh, 6 steps): 45 s on 4 vCPUs (Intel Xeon)"}, {"method": "PBE", "program": "VASP 6.6.1", "values": {"formation energy": -0.368}, "minus_measured": {"formation energy": 0.08}, "volume_above_measured_percent": -0.7, "magnetic_order": "none"}, {"method": "PBE", "program": "our DFT code", "values": {"formation energy": -0.374}, "minus_measured": {"formation energy": 0.074}, "volume_above_measured_percent": -0.8, "magnetic_order": "none", "vCPU_hours": 0.15, "longest_run": "Our DFT code, PBE relaxation (5 atoms, 9×9×9 k-mesh, 5 steps): 32 s on 4 vCPUs (Intel Xeon)"}, {"method": "PBEsol", "program": "our DFT code", "values": {"formation energy": -0.464}, "minus_measured": {"formation energy": -0.016}, "volume_above_measured_percent": -5.6, "magnetic_order": "none", "vCPU_hours": 0.13, "longest_run": "Our DFT code, PBEsol relaxation (5 atoms, 9×9×9 k-mesh, 5 steps): 31 s on 4 vCPUs (Intel Xeon)"}, {"method": "PBEsol", "program": "VASP 6.6.1", "values": {"formation energy": -0.456}, "minus_measured": {"formation energy": -0.008}, "volume_above_measured_percent": -5.5, "magnetic_order": "none"}, {"method": "revPBE", "program": "our DFT code", "values": {"formation energy": -0.305}, "minus_measured": {"formation energy": 0.143}, "volume_above_measured_percent": 1.4, "magnetic_order": "none", "vCPU_hours": 0.17, "longest_run": "Our DFT code, revPBE relaxation (5 atoms, 9×9×9 k-mesh, 7 steps): 51 s on 4 vCPUs (Intel Xeon)"}, {"method": "RPBE", "program": "our DFT code", "values": {"formation energy": -0.289}, "minus_measured": {"formation energy": 0.159}, "volume_above_measured_percent": 2.3, "magnetic_order": "none", "vCPU_hours": 0.16, "longest_run": "Our DFT code, RPBE relaxation (5 atoms, 9×9×9 k-mesh, 7 steps): 51 s on 4 vCPUs (Intel Xeon)"}], "GGAs with dispersion forces": [{"method": "BEEF-vdW", "program": "VASP 6.6.1", "values": {"formation energy": -0.321}, "minus_measured": {"formation energy": 0.127}, "volume_above_measured_percent": 1.4, "magnetic_order": "none"}, {"method": "optB86b-vdW", "program": "VASP 6.6.1", "values": {"formation energy": -0.415}, "minus_measured": {"formation energy": 0.033}, "volume_above_measured_percent": -2.8, "magnetic_order": "none"}, {"method": "optB88-vdW", "program": "VASP 6.6.1", "values": {"formation energy": -0.405}, "minus_measured": {"formation energy": 0.043}, "volume_above_measured_percent": -0.4, "magnetic_order": "none"}, {"method": "PBE+D3", "program": "our DFT code", "caution": "Some of these results are doubtful; see the notes after them.", "values": {"formation energy": -0.431}, "minus_measured": {"formation energy": 0.017}, "volume_above_measured_percent": -4.2, "magnetic_order": "none", "vCPU_hours": 0.14, "longest_run": "Our DFT code, PBE+D3 relaxation (5 atoms, 9×9×9 k-mesh, 5 steps): 35 s on 4 vCPUs (Intel Xeon)", "notes_on_the_results": {"notes": ["D3's coefficients change steeply with this crystal's size, which may have given it a false cell, energy, modulus or magnetic order."]}}, {"method": "rev-vdW-DF2", "program": "VASP 6.6.1", "values": {"formation energy": -0.421}, "minus_measured": {"formation energy": 0.027}, "volume_above_measured_percent": -2.5, "magnetic_order": "none"}, {"method": "revPBE+D3", "program": "our DFT code", "caution": "Some of these results are doubtful; see the notes after them.", "values": {"formation energy": -0.44}, "minus_measured": {"formation energy": 0.008}, "volume_above_measured_percent": -5.6, "magnetic_order": "none", "vCPU_hours": 0.14, "longest_run": "Our DFT code, revPBE+D3 relaxation (5 atoms, 9×9×9 k-mesh, 5 steps): 36 s on 4 vCPUs (Intel Xeon)", "notes_on_the_results": {"notes": ["D3's coefficients change steeply with this crystal's size, which may have given it a false cell, energy, modulus or magnetic order."]}}, {"method": "rVV10", "program": "VASP 6.6.1", "values": {"formation energy": -0.348}, "minus_measured": {"formation energy": 0.1}, "volume_above_measured_percent": 1.7, "magnetic_order": "none"}, {"method": "vdW-DF-cx", "program": "VASP 6.6.1", "values": {"formation energy": -0.431}, "minus_measured": {"formation energy": 0.017}, "volume_above_measured_percent": -4.5, "magnetic_order": "none"}, {"method": "vdW-DF2", "program": "VASP 6.6.1", "values": {"formation energy": -0.319}, "minus_measured": {"formation energy": 0.129}, "volume_above_measured_percent": 10.2, "magnetic_order": "none"}, {"method": "vdW-DF3-opt2", "program": "VASP 6.6.1", "values": {"formation energy": -0.431}, "minus_measured": {"formation energy": 0.017}, "volume_above_measured_percent": -2.9, "magnetic_order": "none"}, {"method": "BEEF-vdW, with its ensemble's spread", "program": "VASP 6.6.1", "relaxed_again_from": "r²SCAN", "uncertainty_of_the_calculation": {"formation energy": 0.09}, "values": {"formation energy": -0.321}, "minus_measured": {"formation energy": 0.127}}], "meta-GGAs": [{"method": "LAK", "program": "VASP 6.6.1", "values": {"formation energy": -0.355}, "minus_measured": {"formation energy": 0.093}, "volume_above_measured_percent": 2.7, "magnetic_order": "none"}, {"method": "MS2", "program": "VASP 6.6.1", "notes": ["The ground state's runs didn't search the filling of the open d or f shell, so a state of lower energy, perhaps with a gap, may have been missed.", "In our tests on magnetic metals, MS2's runs in VASP on one structure settled in states up to 0.17 eV per atom apart."], "values": {"formation energy": -0.279}, "minus_measured": {"formation energy": 0.169}, "volume_above_measured_percent": -3.6, "magnetic_order": "antiferromagnetic"}, {"method": "OFR2", "program": "VASP 6.6.1", "notes": ["In our tests this functional took one or more elements, which it isn't run on, to energies that seem too low by over 0.1 eV per atom. A compound could do the same."], "values": {"formation energy": -0.41}, "minus_measured": {"formation energy": 0.038}, "volume_above_measured_percent": -4.4, "magnetic_order": "none"}, {"method": "revTPSS", "program": "VASP 6.6.1", "notes": ["In our tests this functional took one or more elements, which it isn't run on, to energies that seem too low by over 0.1 eV per atom. A compound could do the same."], "values": {"formation energy": -0.289}, "minus_measured": {"formation energy": 0.159}, "volume_above_measured_percent": -5.1, "magnetic_order": "none"}, {"method": "r²SCAN", "program": "our DFT code", "values": {"formation energy": -0.432, "cohesive energy": 4.41}, "minus_measured": {"formation energy": 0.016, "cohesive energy": 0.14}, "volume_above_measured_percent": -3.5, "magnetic_order": "none", "vCPU_hours": 0.16, "longest_run": "Our DFT code, r²SCAN relaxation (5 atoms, 9×9×9 k-mesh, 5 steps): 49 s on 4 vCPUs (AMD EPYC)"}, {"method": "r²SCAN", "program": "VASP 6.6.1", "values": {"formation energy": -0.429, "cohesive energy": 4.38}, "minus_measured": {"formation energy": 0.019, "cohesive energy": 0.11}, "volume_above_measured_percent": -3.5, "magnetic_order": "none"}, {"method": "r²SCAN", "program": "ABINIT 10.8.3", "values": {"formation energy": -0.431}, "minus_measured": {"formation energy": 0.017}, "volume_above_measured_percent": -3.0, "magnetic_order": "none"}, {"method": "r²SCAN+D3", "program": "our DFT code", "values": {"formation energy": -0.452}, "minus_measured": {"formation energy": -0.004}, "volume_above_measured_percent": -4.9, "magnetic_order": "none", "vCPU_hours": 0.22, "longest_run": "Our DFT code, r²SCAN+D3 single point (5 atoms, 500 k-points, spin-polarised, light settings): 52 s on 4 vCPUs (Intel Xeon)"}, {"method": "r²SCAN+D4", "program": "our DFT code", "values": {"formation energy": -0.455}, "minus_measured": {"formation energy": -0.007}, "volume_above_measured_percent": -4.4, "magnetic_order": "none", "vCPU_hours": 0.23, "longest_run": "Our DFT code, r²SCAN+D4 single point (5 atoms, 500 k-points, spin-polarised, light settings): 56 s on 4 vCPUs (Intel Xeon)"}, {"method": "r²SCAN+rVV10", "program": "our DFT code", "values": {"formation energy": -0.445, "cohesive energy": 4.62}, "minus_measured": {"formation energy": 0.003, "cohesive energy": 0.35}, "volume_above_measured_percent": -4.6, "magnetic_order": "none", "vCPU_hours": 0.24, "longest_run": "Our DFT code, r²SCAN+rVV10 single point (5 atoms, 500 k-points, spin-polarised, light settings): 57 s on 4 vCPUs (Intel Xeon)"}, {"method": "r²SCAN-L", "program": "VASP 6.6.1", "notes": ["In our tests this functional took one or more elements, which it isn't run on, to energies that seem too low by over 0.1 eV per atom. A compound could do the same."], "values": {"formation energy": -0.384}, "minus_measured": {"formation energy": 0.064}, "volume_above_measured_percent": -1.4, "magnetic_order": "none"}], "hybrid functionals": [{"method": "B3LYP", "program": "our DFT code", "values": {"formation energy": -0.35}, "minus_measured": {"formation energy": 0.098}, "volume_above_measured_percent": 2.5, "magnetic_order": "none", "vCPU_hours": 1.5, "longest_run": "Our DFT code, B3LYP relaxation (5 atoms, 6×6×6 k-mesh, 6 steps): 81 s on 16 vCPUs (AMD EPYC)"}, {"method": "HSE06", "program": "our DFT code", "values": {"formation energy": -0.379}, "minus_measured": {"formation energy": 0.069}, "volume_above_measured_percent": -3.9, "magnetic_order": "none", "vCPU_hours": 2.7, "longest_run": "Our DFT code, HSE06 single point (5 atoms, 6×6×6 k-mesh, spin-polarised): 1.8 min on 16 vCPUs (Intel Xeon)", "notes_on_the_results": {"notes": ["Its formation energy is from fcc Ni (space group Fm-3m, antiferromagnetic in the lowest state that our search found in HSE06, unlike the real metal) and orthorhombic S₈ (space group Fddd)."]}}, {"method": "HSE06+D3", "program": "our DFT code", "caution": "Some of these results are doubtful; see the notes after them.", "values": {"formation energy": -0.442}, "minus_measured": {"formation energy": 0.006}, "volume_above_measured_percent": -7.8, "magnetic_order": "none", "vCPU_hours": 4.6, "longest_run": "Our DFT code, HSE06+D3 single point (5 atoms, 6×6×6 k-mesh, spin-polarised): 4.0 min on 16 vCPUs (AMD EPYC)", "notes_on_the_results": {"notes": ["D3's coefficients change steeply with this crystal's size, which may have given it a false cell, energy, modulus or magnetic order."]}}, {"method": "HSEsol", "program": "our DFT code", "values": {"formation energy": -0.469}, "minus_measured": {"formation energy": -0.021}, "volume_above_measured_percent": -7.1, "magnetic_order": "none", "vCPU_hours": 2.4, "longest_run": "Our DFT code, HSEsol single point (5 atoms, 6×6×6 k-mesh, spin-polarised): 2.9 min on 16 vCPUs (Intel Xeon)"}, {"method": "PBE0", "program": "our DFT code", "values": {"formation energy": -0.368}, "minus_measured": {"formation energy": 0.08}, "volume_above_measured_percent": -3.9, "magnetic_order": "none", "vCPU_hours": 2.1, "longest_run": "Our DFT code, PBE0 single point (5 atoms, 6×6×6 k-mesh, spin-polarised): 2.6 min on 16 vCPUs (Intel Xeon)", "notes_on_the_results": {"notes": ["Its formation energy is from fcc Ni (space group Fm-3m, antiferromagnetic in the lowest state that our search found in PBE0, unlike the real metal) and orthorhombic S₈ (space group Fddd)."]}}, {"method": "r²SCAN0", "program": "our DFT code", "values": {"formation energy": -0.585}, "minus_measured": {"formation energy": -0.137}, "volume_above_measured_percent": 13.9, "magnetic_order": "ferromagnetic", "vCPU_hours": 7.5, "longest_run": "Our DFT code, r²SCAN0 relaxation (5 atoms, 6×6×6 k-mesh, spin-polarised, 11 steps): 14 min on 16 vCPUs (AMD EPYC)", "notes_on_the_results": {"notes": ["Its formation energy is from fcc Ni (space group Fm-3m, antiferromagnetic in the lowest state that our search found in r²SCAN0, unlike the real metal) and orthorhombic S₈ (space group Fddd)."]}}, {"method": "r²SCANh", "program": "our DFT code", "values": {"formation energy": -0.426}, "minus_measured": {"formation energy": 0.022}, "volume_above_measured_percent": -4.5, "magnetic_order": "none", "vCPU_hours": 2.1, "longest_run": "Our DFT code, r²SCANh single point (5 atoms, 6×6×6 k-mesh, spin-polarised): 2.3 min on 16 vCPUs (Intel Xeon)"}], "the RPA": [{"method": "RPA", "program": "VASP 6.6.1", "structure_from": "r²SCAN", "uncertainty_of_the_calculation": {"formation energy": 0.04, "cohesive energy": 0.37}, "notes": ["The RPA's orbitals, r²SCAN's and not PBEsol's, were chosen here partly because they matched measured energies and volumes slightly better, in tests that may have included this crystal."], "values": {"formation energy": -0.34, "cohesive energy": 3.99}, "minus_measured": {"formation energy": 0.11, "cohesive energy": -0.28}}]}, "without_a_value": [{"methods": ["AM05 in VASP"], "why": "It ran, and gave no value of this that we count. Its report says: Elemental S couldn't be calculated in AM05, so there is no formation energy."}, {"methods": ["PBE+U in our DFT code"], "why": "It ran, and gave no value of this that we count."}, {"methods": ["SCAN in VASP"], "why": "Our set-up doesn't run it."}, {"methods": ["AFQMC on cohesion, on r²SCAN in our DFT code"], "why": "Our set-up doesn't run it: This set-up of AFQMC has no energy for a free atom of Ni."}, {"methods": ["diffusion Monte Carlo on cohesion, on r²SCAN in our DFT code"], "why": "Our set-up doesn't run it: As it's set up here, diffusion Monte Carlo takes only an insulator without moments, and this crystal isn't one."}]}